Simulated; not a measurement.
{"formula": "BaO2", "space_group": "I4/mmm", "property": "cell", "units": {"volume": "Å³ per atom", "a": "Å", "c": "Å"}, "notes": ["The measured volume is a single paper's, mostly at room temperature, and other papers' can differ from it by 1 or 2%.", "A calculated cell leaves out zero-point and thermal expansion, unless its method names them.", "The starting structure is a measured one from the Crystallography Open Database, with 3 atoms in the primitive cell.", "A method without structure_from relaxed the crystal itself. Its time sums all of its runs on this crystal, with any search of magnetic orders. A method with structure_from starts from that ground state, whose runs its time leaves out, and so does one with relaxed_again_from, which then relaxes the crystal by its own method. Runs on elements and free atoms, which many crystals share, are mostly left out too. Machines differ, so like runs' times can differ severalfold. K-points are counted before symmetry."], "measured": [{"quantity": "volume", "value": 16.51, "conditions": "at an unlisted temperature", "source": "Wong-Ng and Roth, Physica C Superconductivity, 1994; COD 9013413"}, {"quantity": "a", "value": 3.811, "conditions": "at an unlisted temperature", "source": "Wong-Ng and Roth, Physica C Superconductivity, 1994; COD 9013413"}, {"quantity": "c", "value": 6.822, "conditions": "at an unlisted temperature", "source": "Wong-Ng and Roth, Physica C Superconductivity, 1994; COD 9013413"}], "calculated": {"the local density approximation": [{"method": "LDA", "program": "dft", "values": {"volume": 15.43, "a": 3.734, "c": 6.64}, "minus_measured": {"volume": -1.08, "a": -0.077, "c": -0.182}, "volume_above_measured_percent": -6.6, "vCPU_hours": 0.023, "longest_run": "LDA relaxation (3 atoms, 200 k-points, 7 steps): 5 s on 4 vCPUs (Intel Xeon)"}], "GGAs": [{"method": "BLYP", "program": "dft", "values": {"volume": 17.8, "a": 3.893, "c": 7.046}, "minus_measured": {"volume": 1.29, "a": 0.082, "c": 0.224}, "volume_above_measured_percent": 7.8, "vCPU_hours": 0.024, "longest_run": "BLYP relaxation (3 atoms, 200 k-points, 8 steps): 6 s on 4 vCPUs (Intel Xeon)"}, {"method": "PBE", "program": "dft", "values": {"volume": 16.98, "a": 3.836, "c": 6.923}, "minus_measured": {"volume": 0.47, "a": 0.025, "c": 0.101}, "volume_above_measured_percent": 2.8, "vCPU_hours": 0.024, "longest_run": "PBE relaxation (3 atoms, 200 k-points, 8 steps): 5 s on 4 vCPUs (Intel Xeon)"}, {"method": "PBEsol", "program": "dft", "values": {"volume": 16.03, "a": 3.773, "c": 6.756}, "minus_measured": {"volume": -0.48, "a": -0.038, "c": -0.066}, "volume_above_measured_percent": -2.9, "vCPU_hours": 0.022, "longest_run": "PBEsol relaxation (3 atoms, 200 k-points, 6 steps): 4 s on 4 vCPUs (Intel Xeon)"}, {"method": "revPBE", "program": "dft", "values": {"volume": 17.61, "a": 3.866, "c": 7.07}, "minus_measured": {"volume": 1.1, "a": 0.055, "c": 0.248}, "volume_above_measured_percent": 6.7, "vCPU_hours": 0.024, "longest_run": "revPBE relaxation (3 atoms, 200 k-points, 7 steps): 5 s on 4 vCPUs (Intel Xeon)"}, {"method": "RPBE", "program": "dft", "values": {"volume": 17.87, "a": 3.877, "c": 7.133}, "minus_measured": {"volume": 1.36, "a": 0.066, "c": 0.311}, "volume_above_measured_percent": 8.2, "vCPU_hours": 0.024, "longest_run": "RPBE relaxation (3 atoms, 200 k-points, 7 steps): 5 s on 4 vCPUs (Intel Xeon)"}], "GGAs with dispersion forces": [{"method": "PBE+D3", "program": "dft", "values": {"volume": 16.55, "a": 3.808, "c": 6.847}, "minus_measured": {"volume": 0.04, "a": -0.003, "c": 0.025}, "volume_above_measured_percent": 0.2, "vCPU_hours": 0.024, "longest_run": "PBE+D3 relaxation (3 atoms, 200 k-points, 5 steps): 3 s on 4 vCPUs (Intel Xeon)"}, {"method": "revPBE+D3", "program": "dft", "values": {"volume": 16.77, "a": 3.82, "c": 6.895}, "minus_measured": {"volume": 0.26, "a": 0.009, "c": 0.073}, "volume_above_measured_percent": 1.6, "vCPU_hours": 0.026, "longest_run": "revPBE+D3 relaxation (3 atoms, 200 k-points, 6 steps): 5 s on 4 vCPUs (Intel Xeon)"}], "meta-GGAs": [{"method": "r²SCAN", "program": "dft", "values": {"volume": 16.59, "a": 3.81, "c": 6.858}, "minus_measured": {"volume": 0.08, "a": -0.001, "c": 0.036}, "volume_above_measured_percent": 0.5, "vCPU_hours": 0.048, "longest_run": "r²SCAN relaxation (3 atoms, 200 k-points, 7 steps): 12 s on 4 vCPUs (Intel Xeon)"}, {"method": "r²SCAN+D3", "program": "dft", "values": {"volume": 16.41, "a": 3.797, "c": 6.828}, "minus_measured": {"volume": -0.1, "a": -0.014, "c": 0.006}, "volume_above_measured_percent": -0.6, "vCPU_hours": 0.034, "longest_run": "r²SCAN+D3 relaxation (3 atoms, 200 k-points, 7 steps): 8 s on 4 vCPUs (Intel Xeon)"}, {"method": "r²SCAN+D4", "program": "dft", "values": {"volume": 16.46, "a": 3.801, "c": 6.835}, "minus_measured": {"volume": -0.05, "a": -0.01, "c": 0.013}, "volume_above_measured_percent": -0.3, "vCPU_hours": 0.031, "longest_run": "r²SCAN+D4 relaxation (3 atoms, 200 k-points, 6 steps): 6 s on 4 vCPUs (Intel Xeon)"}, {"method": "r²SCAN+rVV10", "program": "dft", "values": {"volume": 16.32, "a": 3.791, "c": 6.812}, "minus_measured": {"volume": -0.19, "a": -0.02, "c": -0.01}, "volume_above_measured_percent": -1.2, "vCPU_hours": 0.046, "longest_run": "r²SCAN+rVV10 relaxation (3 atoms, 200 k-points, 8 steps): 14 s on 4 vCPUs (Intel Xeon)"}], "hybrid functionals": [{"method": "B3LYP", "program": "dft", "values": {"volume": 17.24, "a": 3.857, "c": 6.952}, "minus_measured": {"volume": 0.73, "a": 0.046, "c": 0.13}, "volume_above_measured_percent": 4.4, "vCPU_hours": 0.21, "longest_run": "B3LYP relaxation (3 atoms, 5×5×5 k-mesh, 7 steps): 32 s on 16 vCPUs (AMD EPYC)"}, {"method": "HSE06", "program": "dft", "values": {"volume": 16.55, "a": 3.804, "c": 6.861}, "minus_measured": {"volume": 0.04, "a": -0.007, "c": 0.039}, "volume_above_measured_percent": 0.2, "vCPU_hours": 0.22, "longest_run": "HSE06 relaxation (3 atoms, 5×5×5 k-mesh, 6 steps): 35 s on 16 vCPUs (AMD EPYC)"}, {"method": "HSE06+D3", "program": "dft", "values": {"volume": 15.97, "a": 3.764, "c": 6.763}, "minus_measured": {"volume": -0.54, "a": -0.047, "c": -0.059}, "volume_above_measured_percent": -3.3, "vCPU_hours": 0.21, "longest_run": "HSE06+D3 relaxation (3 atoms, 5×5×5 k-mesh, 5 steps): 24 s on 16 vCPUs (AMD EPYC)"}, {"method": "HSEsol", "program": "dft", "values": {"volume": 15.9, "a": 3.763, "c": 6.739}, "minus_measured": {"volume": -0.61, "a": -0.048, "c": -0.083}, "volume_above_measured_percent": -3.7, "vCPU_hours": 0.39, "longest_run": "HSEsol relaxation (3 atoms, 5×5×5 k-mesh, 6 steps): 68 s on 16 vCPUs (Intel Xeon)"}, {"method": "PBE0", "program": "dft", "values": {"volume": 16.52, "a": 3.803, "c": 6.855}, "minus_measured": {"volume": 0.01, "a": -0.008, "c": 0.033}, "volume_above_measured_percent": 0.1, "vCPU_hours": 0.21, "longest_run": "PBE0 relaxation (3 atoms, 5×5×5 k-mesh, 5 steps): 27 s on 16 vCPUs (AMD EPYC)"}, {"method": "r²SCAN0", "program": "dft", "values": {"volume": 16.35, "a": 3.793, "c": 6.819}, "minus_measured": {"volume": -0.16, "a": -0.018, "c": -0.003}, "volume_above_measured_percent": -1.0, "vCPU_hours": 0.16, "longest_run": "r²SCAN0 relaxation (3 atoms, 5×5×5 k-mesh, 5 steps): 17 s on 16 vCPUs (AMD EPYC)"}, {"method": "r²SCANh", "program": "dft", "values": {"volume": 16.5, "a": 3.803, "c": 6.842}, "minus_measured": {"volume": -0.01, "a": -0.008, "c": 0.02}, "volume_above_measured_percent": -0.1, "vCPU_hours": 0.15, "longest_run": "r²SCANh relaxation (3 atoms, 5×5×5 k-mesh, 4 steps): 15 s on 16 vCPUs (AMD EPYC)"}]}}